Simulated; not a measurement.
{"formula": "RbI", "space_group": "Fm-3m", "property": "thermal conductivity of the lattice", "units": {"thermal conductivity of the lattice": "W/(m K)"}, "notes": ["Defects scatter too, so a real sample's value tends to lie below a perfect crystal's.", "The starting structure is a measured one from the Crystallography Open Database, with 2 atoms in the primitive cell.", "A method without structure_from relaxed the crystal itself. Its time sums all of its runs on this crystal, with any search of magnetic orders. A method with structure_from starts from that ground state, whose runs its time leaves out, and so does one with relaxed_again_from, which then relaxes the crystal by its own method. Runs on elements and free atoms, which many crystals share, are mostly left out too. Machines differ, so like runs' times can differ severalfold. K-points are counted before symmetry."], "measured": [{"quantity": "thermal conductivity of the lattice", "value": 2.3, "conditions": "at 300 K", "source": "quoted by Toher et al., arXiv:1407.7789, 2014"}], "calculated": {"other methods": [{"method": "Slack's formula on r²SCAN's elastic constants, at 300 K", "program": "dft", "structure_from": "r²SCAN", "calculation": "Christoffel's equation for sound", "notes": ["This is Slack's formula, with a Grüneisen parameter that is only guessed from Poisson's ratio. No scattering of phonons was calculated, and it is often over twofold off."], "values": {"thermal conductivity of the lattice": 1.11}, "minus_measured": {"thermal conductivity of the lattice": -1.19}, "vCPU_hours": 0.028, "longest_run": "r²SCAN relaxation in a fixed cell for the elastic constants (2 atoms, 6×6×6 k-mesh, 1 step): 13 s on 4 vCPUs (Intel Xeon)"}]}}